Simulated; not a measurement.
{"formula": "PdGa", "space_group": "P2_13", "property": "cell", "units": {"volume": "Å³ per atom", "a": "Å"}, "notes": ["The measured volume is a single paper's, mostly at room temperature, and other papers' can differ from it by 1 or 2%.", "A calculated cell leaves out zero-point and thermal expansion, unless its method names them.", "The starting structure is a measured one from the Crystallography Open Database, with 8 atoms in the primitive cell.", "A method without structure_from relaxed the crystal itself. Its time sums all of its runs on this crystal, with any search of magnetic orders. A method with structure_from starts from that ground state, whose runs its time leaves out, and so does one with relaxed_again_from, which then relaxes the crystal by its own method. Runs on elements and free atoms, which many crystals share, are mostly left out too. Machines differ, so like runs' times can differ severalfold. K-points are counted before symmetry."], "measured": [{"quantity": "volume", "value": 14.68, "conditions": "at 295 K", "source": "Armbrüster et al., Zeitschrift für Kristallographie - New Crystal Structures 225, 617, 2010; COD 8103055"}, {"quantity": "a", "value": 4.897, "conditions": "at 295 K", "source": "Armbrüster et al., Zeitschrift für Kristallographie - New Crystal Structures 225, 617, 2010; COD 8103055"}], "calculated": {"learned potentials": [{"method": "MACE-MPA-0 (a learned potential that was trained on PBE), at its own relaxed structure and not DFT's", "program": "UPET 0.3.1; MACE 0.3.16; ASE 3.30", "calculation": "a look by learned potentials", "values": {"volume": 15.18}, "minus_measured": {"volume": 0.5}, "vCPU_hours": 0.39, "longest_run": "The learned potentials MACE-MPA-0, PET-MAD, PET-OMat and PET-OMATPES, relaxation in each (26 atoms): 39 s on 4 vCPUs (AMD EPYC)", "time_is_shared_with": ["PET-MAD", "PET-OMATPES", "PET-OMat"]}, {"method": "PET-MAD (a learned potential that was trained on r²SCAN), at its own relaxed structure and not DFT's", "program": "UPET 0.3.1; MACE 0.3.16; ASE 3.30", "calculation": "a look by learned potentials", "values": {"volume": 14.7}, "minus_measured": {"volume": 0.02}, "vCPU_hours": 0.39, "longest_run": "The learned potentials MACE-MPA-0, PET-MAD, PET-OMat and PET-OMATPES, relaxation in each (26 atoms): 39 s on 4 vCPUs (AMD EPYC)", "time_is_shared_with": ["PET-OMATPES", "PET-OMat", "MACE-MPA-0"]}, {"method": "PET-OMat (a learned potential that was trained on PBE), at its own relaxed structure and not DFT's", "program": "UPET 0.3.1; MACE 0.3.16; ASE 3.30", "calculation": "a look by learned potentials", "values": {"volume": 15.26}, "minus_measured": {"volume": 0.58}, "vCPU_hours": 0.39, "longest_run": "The learned potentials MACE-MPA-0, PET-MAD, PET-OMat and PET-OMATPES, relaxation in each (26 atoms): 39 s on 4 vCPUs (AMD EPYC)", "time_is_shared_with": ["PET-MAD", "PET-OMATPES", "MACE-MPA-0"]}, {"method": "PET-OMATPES (a learned potential that was trained on r²SCAN), at its own relaxed structure and not DFT's", "program": "UPET 0.3.1; MACE 0.3.16; ASE 3.30", "calculation": "a look by learned potentials", "values": {"volume": 14.77}, "minus_measured": {"volume": 0.09}, "vCPU_hours": 0.39, "longest_run": "The learned potentials MACE-MPA-0, PET-MAD, PET-OMat and PET-OMATPES, relaxation in each (26 atoms): 39 s on 4 vCPUs (AMD EPYC)", "time_is_shared_with": ["PET-MAD", "PET-OMat", "MACE-MPA-0"]}], "the local density approximation": [{"method": "LDA", "program": "our DFT code", "values": {"volume": 14.12, "a": 4.834}, "minus_measured": {"volume": -0.56, "a": -0.063}, "volume_above_measured_percent": -3.8, "vCPU_hours": 0.12, "longest_run": "Our DFT code, LDA relaxation (8 atoms, 432 k-points, 5 steps): 71 s on 4 vCPUs (Intel Xeon)"}], "GGAs": [{"method": "AM05", "program": "VASP 6.6.1", "values": {"volume": 14.46, "a": 4.873}, "minus_measured": {"volume": -0.22, "a": -0.024}, "volume_above_measured_percent": -1.5}, {"method": "BLYP", "program": "our DFT code", "values": {"volume": 16.55, "a": 5.097}, "minus_measured": {"volume": 1.87, "a": 0.2}, "volume_above_measured_percent": 12.8, "vCPU_hours": 0.1, "longest_run": "Our DFT code, BLYP relaxation (8 atoms, 432 k-points, 7 steps): 35 s on 4 vCPUs (AMD EPYC)"}, {"method": "PBE", "program": "VASP 6.6.1", "values": {"volume": 15.27, "a": 4.962}, "minus_measured": {"volume": 0.59, "a": 0.065}, "volume_above_measured_percent": 4.0}, {"method": "PBE", "program": "our DFT code", "values": {"volume": 15.26, "a": 4.961}, "minus_measured": {"volume": 0.58, "a": 0.064}, "volume_above_measured_percent": 4.0, "vCPU_hours": 0.088, "longest_run": "Our DFT code, PBE relaxation (8 atoms, 432 k-points, 6 steps): 36 s on 4 vCPUs (AMD EPYC)"}, {"method": "PBEsol", "program": "our DFT code", "values": {"volume": 14.53, "a": 4.88}, "minus_measured": {"volume": -0.15, "a": -0.017}, "volume_above_measured_percent": -1.0, "vCPU_hours": 0.087, "longest_run": "Our DFT code, PBEsol relaxation (8 atoms, 432 k-points, 6 steps): 33 s on 4 vCPUs (AMD EPYC)"}, {"method": "PBEsol", "program": "VASP 6.6.1", "values": {"volume": 14.54, "a": 4.881}, "minus_measured": {"volume": -0.14, "a": -0.016}, "volume_above_measured_percent": -1.0}, {"method": "revPBE", "program": "our DFT code", "values": {"volume": 15.56, "a": 4.993}, "minus_measured": {"volume": 0.88, "a": 0.096}, "volume_above_measured_percent": 6.0, "vCPU_hours": 0.11, "longest_run": "Our DFT code, revPBE relaxation (8 atoms, 432 k-points, 6 steps): 44 s on 4 vCPUs (AMD EPYC)"}, {"method": "RPBE", "program": "our DFT code", "values": {"volume": 15.68, "a": 5.006}, "minus_measured": {"volume": 1.0, "a": 0.109}, "volume_above_measured_percent": 6.8, "vCPU_hours": 0.12, "longest_run": "Our DFT code, RPBE relaxation (8 atoms, 432 k-points, 6 steps): 44 s on 4 vCPUs (AMD EPYC)"}], "GGAs with dispersion forces": [{"method": "BEEF-vdW", "program": "VASP 6.6.1", "values": {"volume": 15.68, "a": 5.006}, "minus_measured": {"volume": 1.0, "a": 0.109}, "volume_above_measured_percent": 6.8}, {"method": "optB86b-vdW", "program": "VASP 6.6.1", "values": {"volume": 14.92, "a": 4.923}, "minus_measured": {"volume": 0.24, "a": 0.026}, "volume_above_measured_percent": 1.6}, {"method": "optB88-vdW", "program": "VASP 6.6.1", "values": {"volume": 15.32, "a": 4.968}, "minus_measured": {"volume": 0.64, "a": 0.071}, "volume_above_measured_percent": 4.4}, {"method": "PBE+D3", "program": "our DFT code", "values": {"volume": 14.65, "a": 4.893}, "minus_measured": {"volume": -0.03, "a": -0.004}, "volume_above_measured_percent": -0.2, "vCPU_hours": 0.096, "longest_run": "Our DFT code, PBE+D3 relaxation (8 atoms, 432 k-points, 5 steps): 23 s on 4 vCPUs (AMD EPYC)"}, {"method": "rev-vdW-DF2", "program": "VASP 6.6.1", "values": {"volume": 15.0, "a": 4.932}, "minus_measured": {"volume": 0.32, "a": 0.035}, "volume_above_measured_percent": 2.2}, {"method": "revPBE+D3", "program": "our DFT code", "values": {"volume": 14.38, "a": 4.864}, "minus_measured": {"volume": -0.3, "a": -0.033}, "volume_above_measured_percent": -2.0, "vCPU_hours": 0.17, "longest_run": "Our DFT code, revPBE+D3 relaxation (8 atoms, 432 k-points, 7 steps): 93 s on 4 vCPUs (Intel Xeon)"}, {"method": "rVV10", "program": "VASP 6.6.1", "values": {"volume": 15.69, "a": 5.007}, "minus_measured": {"volume": 1.01, "a": 0.11}, "volume_above_measured_percent": 6.9}, {"method": "vdW-DF-cx", "program": "VASP 6.6.1", "values": {"volume": 14.66, "a": 4.895}, "minus_measured": {"volume": -0.02, "a": -0.002}, "volume_above_measured_percent": -0.1}, {"method": "vdW-DF2", "program": "VASP 6.6.1", "values": {"volume": 17.5, "a": 5.192}, "minus_measured": {"volume": 2.82, "a": 0.295}, "volume_above_measured_percent": 19.2}, {"method": "vdW-DF3-opt2", "program": "VASP 6.6.1", "values": {"volume": 14.94, "a": 4.926}, "minus_measured": {"volume": 0.26, "a": 0.029}, "volume_above_measured_percent": 1.8}], "meta-GGAs": [{"method": "LAK", "program": "VASP 6.6.1", "values": {"volume": 15.64, "a": 5.001}, "minus_measured": {"volume": 0.96, "a": 0.104}, "volume_above_measured_percent": 6.5}, {"method": "MS2", "program": "VASP 6.6.1", "values": {"volume": 14.53, "a": 4.881}, "minus_measured": {"volume": -0.15, "a": -0.016}, "volume_above_measured_percent": -1.0}, {"method": "OFR2", "program": "VASP 6.6.1", "values": {"volume": 14.56, "a": 4.883}, "minus_measured": {"volume": -0.12, "a": -0.014}, "volume_above_measured_percent": -0.8}, {"method": "revTPSS", "program": "VASP 6.6.1", "values": {"volume": 14.5, "a": 4.877}, "minus_measured": {"volume": -0.18, "a": -0.02}, "volume_above_measured_percent": -1.2}, {"method": "r²SCAN", "program": "our DFT code", "values": {"volume": 14.75, "a": 4.905}, "minus_measured": {"volume": 0.07, "a": 0.008}, "volume_above_measured_percent": 0.5, "vCPU_hours": 0.3, "longest_run": "Our DFT code, r²SCAN relaxation (8 atoms, 432 k-points, 6 steps): 86 s on 4 vCPUs (Intel Xeon)"}, {"method": "r²SCAN", "program": "VASP 6.6.1", "values": {"volume": 14.78, "a": 4.909}, "minus_measured": {"volume": 0.1, "a": 0.012}, "volume_above_measured_percent": 0.7}, {"method": "r²SCAN", "program": "ABINIT 10.8.3", "values": {"volume": 14.84, "a": 4.915}, "minus_measured": {"volume": 0.16, "a": 0.018}, "volume_above_measured_percent": 1.1}, {"method": "r²SCAN+D3", "program": "our DFT code", "values": {"volume": 14.49, "a": 4.876}, "minus_measured": {"volume": -0.19, "a": -0.021}, "volume_above_measured_percent": -1.3, "vCPU_hours": 0.15, "longest_run": "Our DFT code, r²SCAN+D3 relaxation (8 atoms, 432 k-points, 6 steps): 42 s on 4 vCPUs (AMD EPYC)"}, {"method": "r²SCAN+D4", "program": "our DFT code", "values": {"volume": 14.59, "a": 4.887}, "minus_measured": {"volume": -0.09, "a": -0.01}, "volume_above_measured_percent": -0.6, "vCPU_hours": 0.16, "longest_run": "Our DFT code, r²SCAN+D4 relaxation (8 atoms, 432 k-points, 6 steps): 61 s on 4 vCPUs (AMD EPYC)"}, {"method": "r²SCAN+rVV10", "program": "our DFT code", "values": {"volume": 14.56, "a": 4.884}, "minus_measured": {"volume": -0.12, "a": -0.013}, "volume_above_measured_percent": -0.8, "vCPU_hours": 0.22, "longest_run": "Our DFT code, r²SCAN+rVV10 single point (8 atoms, 250 k-points, spin-polarised, light settings): 70 s on 4 vCPUs (Intel Xeon)"}, {"method": "r²SCAN-L", "program": "VASP 6.6.1", "values": {"volume": 15.16, "a": 4.949}, "minus_measured": {"volume": 0.48, "a": 0.052}, "volume_above_measured_percent": 3.2}, {"method": "SCAN", "program": "VASP 6.6.1", "values": {"volume": 14.54, "a": 4.882}, "minus_measured": {"volume": -0.14, "a": -0.015}, "volume_above_measured_percent": -0.9}], "hybrid functionals": [{"method": "B3LYP", "program": "our DFT code", "values": {"volume": 15.81, "a": 5.019}, "minus_measured": {"volume": 1.13, "a": 0.122}, "volume_above_measured_percent": 7.7, "vCPU_hours": 2.1, "longest_run": "Our DFT code, B3LYP relaxation (8 atoms, 5×5×5 k-mesh, 9 steps): 4.1 min on 16 vCPUs (Intel Xeon)"}, {"method": "HSE06", "program": "our DFT code", "values": {"volume": 14.81, "a": 4.911}, "minus_measured": {"volume": 0.13, "a": 0.014}, "volume_above_measured_percent": 0.9, "vCPU_hours": 1.0, "longest_run": "Our DFT code, r²SCAN relaxation (8 atoms, 432 k-points, 6 steps): 86 s on 4 vCPUs (Intel Xeon)"}, {"method": "HSE06", "program": "VASP 6.6.1", "values": {"volume": 14.91, "a": 4.922}, "minus_measured": {"volume": 0.23, "a": 0.025}, "volume_above_measured_percent": 1.6}, {"method": "HSE06+D3", "program": "our DFT code", "values": {"volume": 14.08, "a": 4.829}, "minus_measured": {"volume": -0.6, "a": -0.068}, "volume_above_measured_percent": -4.1, "vCPU_hours": 1.5, "longest_run": "Our DFT code, HSE06+D3 single point (8 atoms, 5×5×5 k-mesh, spin-polarised): 2.3 min on 16 vCPUs (AMD EPYC)"}, {"method": "HSEsol", "program": "our DFT code", "values": {"volume": 14.36, "a": 4.861}, "minus_measured": {"volume": -0.32, "a": -0.036}, "volume_above_measured_percent": -2.2, "vCPU_hours": 1.4, "longest_run": "Our DFT code, HSEsol relaxation (8 atoms, 5×5×5 k-mesh, 5 steps): 1.7 min on 16 vCPUs (Intel Xeon)"}, {"method": "PBE0", "program": "our DFT code", "values": {"volume": 14.8, "a": 4.91}, "minus_measured": {"volume": 0.12, "a": 0.013}, "volume_above_measured_percent": 0.8, "vCPU_hours": 1.6, "longest_run": "Our DFT code, PBE0 single point (8 atoms, 5×5×5 k-mesh, spin-polarised): 2.0 min on 16 vCPUs (AMD EPYC)"}, {"method": "r²SCAN0", "program": "our DFT code", "values": {"volume": 14.49, "a": 4.876}, "minus_measured": {"volume": -0.19, "a": -0.021}, "volume_above_measured_percent": -1.3, "vCPU_hours": 1.5, "longest_run": "Our DFT code, r²SCAN0 single point (8 atoms, 5×5×5 k-mesh, spin-polarised): 2.1 min on 16 vCPUs (Intel Xeon)"}, {"method": "r²SCANh", "program": "our DFT code", "values": {"volume": 14.63, "a": 4.892}, "minus_measured": {"volume": -0.05, "a": -0.005}, "volume_above_measured_percent": -0.3, "vCPU_hours": 1.4, "longest_run": "Our DFT code, r²SCANh single point (8 atoms, 5×5×5 k-mesh, spin-polarised): 2.1 min on 16 vCPUs (AMD EPYC)"}]}}